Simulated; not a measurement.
{"formula": "Sr", "space_group": "Fm-3m", "property": "stiffness", "units": {"bulk modulus": "GPa", "elastic constant C₄₄": "GPa"}, "notes": ["Crystals usually soften as they warm, so a modulus that is measured at room temperature tends to lie below the true one at 0 K.", "The starting structure is a measured one from the Crystallography Open Database, with 1 atom in the primitive cell.", "Each ground state has the lowest of a few collinear magnetic orders, which needn't be the real crystal's.", "A method without structure_from relaxed the crystal itself. Its time sums all of its runs on this crystal, with any search of magnetic orders. A method with structure_from starts from that ground state, whose runs its time leaves out, and so does one with relaxed_again_from, which then relaxes the crystal by its own method. Runs on elements and free atoms, which many crystals share, are mostly left out too. Machines differ, so like runs' times can differ severalfold. K-points are counted before symmetry."], "measured": [{"quantity": "bulk modulus", "value": 12, "conditions": "on a single crystal", "source": "quoted by Pollack et al., Physical Review B, 1997"}, {"quantity": "elastic constant C₄₄", "value": 9.9, "source": "quoted by Patel et al., Journal of Nano- and Electronic Physics, 2019"}], "calculated": {"learned potentials": [{"method": "PET-OMat, Reuss's bound at 300 K, on a structure that the potential relaxed and DFT didn't", "program": "the learned potential PET-OMat", "relaxed_again_from": "r²SCAN", "calculation": "quasi-harmonic phonons in a learned potential", "values": {"bulk modulus": 11.0}, "details": {"bulk modulus": "and 11.5 at 0 K without vibrations"}, "minus_measured": {"bulk modulus": -1.0}, "vCPU_hours": 0.024, "longest_run": "The learned potential PET-OMat, relaxation, and quasi-harmonic phonons in supercells (1-atom unit cell): 13 s on 4 vCPUs (Intel Xeon)"}], "the local density approximation": [{"method": "LDA", "program": "our DFT code", "structure_from": "LDA", "calculation": "small strains", "values": {"bulk modulus": 14.2, "elastic constant C₄₄": 17.0}, "minus_measured": {"bulk modulus": 2.2, "elastic constant C₄₄": 7.1}, "vCPU_hours": 0.02, "longest_run": "Our DFT code, LDA relaxation in a fixed cell for the elastic constants (1 atom, 20×20×20 k-mesh, 1 step): 13 s on 4 vCPUs (Intel Xeon)"}], "GGAs": [{"method": "AM05", "program": "VASP 6.6.1", "structure_from": "AM05", "calculation": "small strains", "values": {"bulk modulus": 11.7, "elastic constant C₄₄": 14.0}, "minus_measured": {"bulk modulus": -0.3, "elastic constant C₄₄": 4.1}}, {"method": "BLYP", "program": "our DFT code", "structure_from": "BLYP", "calculation": "small strains", "values": {"bulk modulus": 10.7, "elastic constant C₄₄": 12.8}, "minus_measured": {"bulk modulus": -1.3, "elastic constant C₄₄": 2.9}, "vCPU_hours": 0.022, "longest_run": "Our DFT code, BLYP relaxation in a fixed cell for the elastic constants (1 atom, 19×19×19 k-mesh, 1 step): 15 s on 4 vCPUs (Intel Xeon)"}, {"method": "PBE", "program": "our DFT code", "structure_from": "PBE", "calculation": "small strains", "values": {"bulk modulus": 11.1, "elastic constant C₄₄": 12.6}, "minus_measured": {"bulk modulus": -0.9, "elastic constant C₄₄": 2.7}, "vCPU_hours": 0.03, "longest_run": "Our DFT code, PBE relaxation in a fixed cell for the elastic constants (1 atom, 19×19×19 k-mesh, 1 step): 14 s on 4 vCPUs (Intel Xeon)"}, {"method": "PBEsol", "program": "our DFT code", "structure_from": "PBEsol", "calculation": "small strains", "values": {"bulk modulus": 12.6, "elastic constant C₄₄": 15.4}, "minus_measured": {"bulk modulus": 0.6, "elastic constant C₄₄": 5.5}, "vCPU_hours": 0.023, "longest_run": "Our DFT code, PBEsol relaxation in a fixed cell for the elastic constants (1 atom, 20×20×20 k-mesh, 1 step): 15 s on 4 vCPUs (Intel Xeon)"}, {"method": "revPBE", "program": "our DFT code", "structure_from": "revPBE", "calculation": "small strains", "magnetic_order_of_its_ground_state": "ferromagnetic, undecided", "values": {"bulk modulus": 10.5, "elastic constant C₄₄": 9.1}, "minus_measured": {"bulk modulus": -1.5, "elastic constant C₄₄": -0.8}, "vCPU_hours": 0.15, "longest_run": "Our DFT code, revPBE relaxation in a fixed cell for the elastic constants (1 atom, 19×19×19 k-mesh, spin-polarised, 1 step): 18 s on 16 vCPUs (AMD EPYC)"}], "GGAs with dispersion forces": [{"method": "BEEF-vdW", "program": "VASP 6.6.1", "structure_from": "BEEF-vdW", "calculation": "small strains", "values": {"bulk modulus": 10.0, "elastic constant C₄₄": 11.2}, "minus_measured": {"bulk modulus": -2.0, "elastic constant C₄₄": 1.3}}, {"method": "optB86b-vdW", "program": "VASP 6.6.1", "structure_from": "optB86b-vdW", "calculation": "small strains", "values": {"bulk modulus": 12.6, "elastic constant C₄₄": 15.5}, "minus_measured": {"bulk modulus": 0.6, "elastic constant C₄₄": 5.6}}, {"method": "optB88-vdW", "program": "VASP 6.6.1", "structure_from": "optB88-vdW", "calculation": "small strains", "values": {"bulk modulus": 12.8, "elastic constant C₄₄": 15.6}, "minus_measured": {"bulk modulus": 0.8, "elastic constant C₄₄": 5.7}}, {"method": "PBE+D3", "program": "our DFT code", "structure_from": "PBE+D3", "calculation": "small strains", "values": {"bulk modulus": 12.5, "elastic constant C₄₄": 15.5}, "minus_measured": {"bulk modulus": 0.5, "elastic constant C₄₄": 5.6}, "vCPU_hours": 0.013, "longest_run": "Our DFT code, PBE+D3 relaxation in a fixed cell for the elastic constants (1 atom, 20×20×20 k-mesh, 1 step): 6 s on 4 vCPUs (AMD EPYC)"}, {"method": "rev-vdW-DF2", "program": "VASP 6.6.1", "structure_from": "rev-vdW-DF2", "calculation": "small strains", "values": {"bulk modulus": 12.5, "elastic constant C₄₄": 15.3}, "minus_measured": {"bulk modulus": 0.5, "elastic constant C₄₄": 5.4}}, {"method": "revPBE+D3", "program": "our DFT code", "structure_from": "revPBE+D3", "calculation": "small strains", "values": {"bulk modulus": 11.5, "elastic constant C₄₄": 14.8}, "minus_measured": {"bulk modulus": -0.5, "elastic constant C₄₄": 4.9}, "vCPU_hours": 0.014, "longest_run": "Our DFT code, revPBE+D3 relaxation in a fixed cell for the elastic constants (1 atom, 20×20×20 k-mesh, 1 step): 7 s on 4 vCPUs (AMD EPYC)"}, {"method": "rVV10", "program": "VASP 6.6.1", "structure_from": "rVV10", "calculation": "small strains", "values": {"bulk modulus": 13.1, "elastic constant C₄₄": 15.3}, "minus_measured": {"bulk modulus": 1.1, "elastic constant C₄₄": 5.4}}, {"method": "vdW-DF-cx", "program": "VASP 6.6.1", "structure_from": "vdW-DF-cx", "calculation": "small strains", "values": {"bulk modulus": 12.2, "elastic constant C₄₄": 15.4}, "minus_measured": {"bulk modulus": 0.2, "elastic constant C₄₄": 5.5}}, {"method": "vdW-DF2", "program": "VASP 6.6.1", "structure_from": "vdW-DF2", "calculation": "small strains", "values": {"bulk modulus": 12.4, "elastic constant C₄₄": 14.4}, "minus_measured": {"bulk modulus": 0.4, "elastic constant C₄₄": 4.5}}, {"method": "vdW-DF3-opt2", "program": "VASP 6.6.1", "structure_from": "vdW-DF3-opt2", "calculation": "small strains", "values": {"bulk modulus": 12.8, "elastic constant C₄₄": 15.6}, "minus_measured": {"bulk modulus": 0.8, "elastic constant C₄₄": 5.7}}], "meta-GGAs": [{"method": "LAK", "program": "VASP 6.6.1", "structure_from": "LAK", "calculation": "small strains", "values": {"bulk modulus": 12.3, "elastic constant C₄₄": 8.2}, "minus_measured": {"bulk modulus": 0.3, "elastic constant C₄₄": -1.7}}, {"method": "MS2", "program": "VASP 6.6.1", "structure_from": "MS2", "calculation": "small strains", "values": {"bulk modulus": 12.4, "elastic constant C₄₄": 11.4}, "minus_measured": {"bulk modulus": 0.4, "elastic constant C₄₄": 1.5}}, {"method": "OFR2", "program": "VASP 6.6.1", "structure_from": "OFR2", "calculation": "small strains", "values": {"bulk modulus": 12.6, "elastic constant C₄₄": 9.7}, "minus_measured": {"bulk modulus": 0.6, "elastic constant C₄₄": -0.2}}, {"method": "revTPSS", "program": "VASP 6.6.1", "structure_from": "revTPSS", "calculation": "small strains", "values": {"bulk modulus": 11.3, "elastic constant C₄₄": 11.9}, "minus_measured": {"bulk modulus": -0.7, "elastic constant C₄₄": 2.0}}, {"method": "r²SCAN", "program": "VASP 6.6.1", "structure_from": "r²SCAN", "calculation": "small strains", "values": {"bulk modulus": 11.7, "elastic constant C₄₄": 7.4}, "minus_measured": {"bulk modulus": -0.3, "elastic constant C₄₄": -2.5}}], "hybrid functionals": [{"method": "B3LYP", "program": "our DFT code", "structure_from": "B3LYP", "calculation": "small strains in a hybrid", "notes": ["Our DFT code strained the relaxed crystal in B3LYP. Its stresses are corrected for a coarse k-mesh by runs of r²SCAN.", "With unscreened exchange a metal's shear constants may be further off.", "Those differ slightly, which adds to the error of any difference between the runs, and can by itself fail a check."], "caution": "Some of these results are doubtful; see the notes after them.", "values": {"bulk modulus": 10.4, "elastic constant C₄₄": 4.4}, "minus_measured": {"bulk modulus": -1.6, "elastic constant C₄₄": -5.5}, "vCPU_hours": 0.48, "longest_run": "Our DFT code, B3LYP relaxation in a fixed cell for the elastic constants (1 atom, 9×9×9 k-mesh, 1 step): 26 s on 16 vCPUs (Intel Xeon)", "notes_on_the_results": {"notes": ["r²SCAN has next to no gap there, so that correction is rough.", "With 1,000 k-points on the coarse mesh in place of 729, the bulk and shear moduli are 10.5 and 3.8 GPa, and single strains' stiffnesses move by up to 34%."]}}, {"method": "HSE06", "program": "our DFT code", "structure_from": "HSE06", "calculation": "small strains in HSE06", "magnetic_order_of_its_ground_state": "ferromagnetic, too faint to trust", "caution": "Some of these results are doubtful; see the notes after them.", "values": {"bulk modulus": 11.2, "elastic constant C₄₄": 6.9}, "minus_measured": {"bulk modulus": -0.8, "elastic constant C₄₄": -3.0}, "vCPU_hours": 1.9, "longest_run": "Our DFT code, HSE06 relaxation in a fixed cell for the elastic constants (1 atom, 9×9×9 k-mesh, spin-polarised, 1 step): 88 s on 16 vCPUs (AMD EPYC)", "notes_on_the_results": {"notes": ["Our DFT code strained the relaxed crystal in HSE06. Its largest moment is 0.06 μB. Its stresses are corrected for a coarse k-mesh by runs of r²SCAN.", "r²SCAN has next to no gap there, so that correction is rough.", "With 1,000 k-points on the coarse mesh in place of 729, the bulk and shear moduli are 11.2 and 4.9 GPa, and single strains' stiffnesses move by up to 8%."]}}, {"method": "PBE0", "program": "our DFT code", "structure_from": "PBE0", "calculation": "small strains in a hybrid", "notes": ["Those differ slightly, which adds to the error of any difference between the runs, and can by itself fail a check."], "caution": "Some of these results are doubtful; see the notes after them.", "values": {"bulk modulus": 11.4}, "minus_measured": {"bulk modulus": -0.6}, "vCPU_hours": 0.48, "longest_run": "Our DFT code, PBE0 relaxation in a fixed cell for the elastic constants (1 atom, 9×9×9 k-mesh, 1 step): 22 s on 16 vCPUs (AMD EPYC)", "notes_on_the_results": {"notes": ["The stiffness against some strain depends too strongly on the k-mesh.", "With 1,000 k-points on the coarse mesh in place of 729, the bulk and shear moduli are 11.7 and 4.1 GPa, and single strains' stiffnesses move by up to 77%."]}}]}, "without_a_value": [{"methods": ["AFQMC on the volume, on r²SCAN in our DFT code"], "why": "Our set-up doesn't run it: As it's set up here, AFQMC walks closed shells at one k-point, so it takes only an insulator without moments, and this crystal isn't one."}, {"methods": ["quasi-harmonic phonons (functional: r2SCAN), on r²SCAN in our DFT code", "quasi-harmonic phonons (functional: PBEsol), on r²SCAN in our DFT code"], "why": "It ran, and gave no value of this that we count."}, {"methods": ["quasi-harmonic phonons in a learned potential (potential: PET-MAD), on r²SCAN in our DFT code"], "why": "Our set-up doesn't run it: PET-MAD learned from calculations without spin."}, {"methods": ["quasi-harmonic phonons in a learned potential (potential: PET-OMAD), on r²SCAN in our DFT code"], "why": "Our set-up doesn't run it: PET-OMAD learned from calculations without spin."}, {"methods": ["small strains, on SCAN in VASP"], "why": "Our set-up doesn't run it: It has no ground state to start from. The electrons did not reach self-consistency."}, {"methods": ["the RPA on the bulk modulus, on r²SCAN in our DFT code"], "why": "Our set-up doesn't run it: As it's set up here, it takes no magnet with little or no gap. In our tests two programs' moduli differed by 10% for Ni and for FePt, and by 20% for Fe. That goes by its ground state in r²SCAN, and not by the real crystal."}, {"methods": ["small strains in a hybrid, on HSEsol in our DFT code"], "why": "It gave no result. The electrons did not reach self-consistency."}, {"methods": ["small strains in a hybrid, on r²SCANh in our DFT code"], "why": "It ran, and gave no value of this that we count. Its report says: There are no reliable elastic constants in r²SCANh. A strained cell lies 1.7 meV per atom higher than it would if its stress were linear in the strain, so the stresses give no reliable elastic constants. That can happen where a strain lets an open shell's orbitals or spins settle into another state, or where the crystal is near an instability."}, {"methods": ["small strains in a hybrid, on r²SCAN0 in our DFT code"], "why": "It ran, and gave no value of this that we count. Its report says: There are no reliable elastic constants in r²SCAN0. The change in r²SCAN's energies between the two k-meshes doesn't fit a stress that is linear in the strain, so it can't correct for the coarse k-mesh."}]}